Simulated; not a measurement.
{"formula": "LaS", "space_group": "Fm-3m", "property": "sound and Debye temperature", "units": {"Debye temperature": "K"}, "notes": ["The starting structure is a measured one from the Crystallography Open Database, with 2 atoms in the primitive cell.", "A method without structure_from relaxed the crystal itself. Its time sums all of its runs on this crystal, with any search of magnetic orders. A method with structure_from starts from that ground state, whose runs its time leaves out, and so does one with relaxed_again_from, which then relaxes the crystal by its own method. Runs on elements and free atoms, which many crystals share, are mostly left out too. Machines differ, so like runs' times can differ severalfold. K-points are counted before symmetry."], "notes_on_several_methods": [{"methods": ["B3LYP, from the polycrystal's moduli", "PBE0, from the polycrystal's moduli", "r²SCAN0, from the polycrystal's moduli", "r²SCANh, from the polycrystal's moduli"], "note": "With unscreened exchange a metal's shear constants may be further off."}], "caution": "Some of these results are doubtful; see the notes after them.", "measured": [{"quantity": "Debye temperature", "value": 276, "conditions": "from the low-temperature heat capacity", "source": "quoted by Vaitheeswaran et al., arXiv:cond-mat/0701778, 2007"}], "calculated": {"hybrid functionals": [{"method": "B3LYP, from the polycrystal's moduli", "program": "dft", "structure_from": "B3LYP", "calculation": "small strains in a hybrid", "notes": ["The DFT code strained the relaxed crystal in B3LYP. Its stresses are corrected for a coarse k-mesh by runs of r²SCAN."], "values": {"Debye temperature": 296}, "minus_measured": {"Debye temperature": 20}, "vCPU_hours": 1.6, "longest_run": "B3LYP single point for the elastic constants (2 atoms, 11×11×11 k-mesh): 1.9 min on 16 vCPUs (AMD EPYC)", "notes_on_the_results": {"notes": ["With 1,331 k-points on the coarse mesh in place of 1,024, the bulk and shear moduli are 78.5 and 39.3 GPa, and single strains' stiffnesses move by up to 6%."]}}, {"method": "HSE06+D3, from the polycrystal's moduli", "program": "dft", "structure_from": "HSE06+D3", "calculation": "small strains in HSE06", "notes": ["The DFT code strained the relaxed crystal in HSE06+D3. Its stresses are corrected for a coarse k-mesh by runs of r²SCAN+rVV10."], "values": {"Debye temperature": 318}, "minus_measured": {"Debye temperature": 42}, "vCPU_hours": 1.9, "longest_run": "HSE06+D3 relaxation in a fixed cell for the elastic constants (2 atoms, 1,024 k-points, 1 step): 91 s on 16 vCPUs (AMD EPYC)", "notes_on_the_results": {"notes": ["With 1,331 k-points on the coarse mesh in place of 1,024, the bulk and shear moduli are 97.0 and 45.6 GPa, and single strains' stiffnesses move by up to 2%."]}}, {"method": "HSE06, from the polycrystal's moduli", "program": "dft", "structure_from": "HSE06", "calculation": "small strains in HSE06", "notes": ["The DFT code strained the relaxed crystal in HSE06. Its stresses are corrected for a coarse k-mesh by runs of r²SCAN."], "values": {"Debye temperature": 309}, "minus_measured": {"Debye temperature": 33}, "vCPU_hours": 2.3, "longest_run": "HSE06 relaxation in a fixed cell for the elastic constants (2 atoms, 1,024 k-points, 1 step): 2.5 min on 16 vCPUs (Intel Xeon)", "notes_on_the_results": {"notes": ["With 1,331 k-points on the coarse mesh in place of 1,024, the bulk and shear moduli are 87.0 and 42.3 GPa, and single strains' stiffnesses move by up to 2%."]}}, {"method": "HSEsol, from the polycrystal's moduli", "program": "dft", "structure_from": "HSEsol", "calculation": "small strains in a hybrid", "notes": ["The DFT code strained the relaxed crystal in HSEsol. Its stresses are corrected for a coarse k-mesh by runs of r²SCAN."], "values": {"Debye temperature": 315}, "minus_measured": {"Debye temperature": 39}, "vCPU_hours": 1.4, "longest_run": "HSEsol single point for the elastic constants (2 atoms, 11×11×11 k-mesh): 1.9 min on 16 vCPUs (Intel Xeon)", "notes_on_the_results": {"notes": ["With 1,331 k-points on the coarse mesh in place of 1,024, the bulk and shear moduli are 93.7 and 44.3 GPa, and single strains' stiffnesses move by up to 2%."]}}, {"method": "PBE0, from the polycrystal's moduli", "program": "dft", "structure_from": "PBE0", "calculation": "small strains in a hybrid", "notes": ["The DFT code strained the relaxed crystal in PBE0. Its stresses are corrected for a coarse k-mesh by runs of r²SCAN."], "values": {"Debye temperature": 310}, "minus_measured": {"Debye temperature": 34}, "vCPU_hours": 1.6, "longest_run": "PBE0 single point for the elastic constants (2 atoms, 11×11×11 k-mesh): 2.1 min on 16 vCPUs (Intel Xeon)", "notes_on_the_results": {"notes": ["With 1,331 k-points on the coarse mesh in place of 1,024, the bulk and shear moduli are 87.8 and 44.1 GPa, and single strains' stiffnesses move by up to 8%."]}}, {"method": "r²SCAN0, from the polycrystal's moduli", "program": "dft", "structure_from": "r²SCAN0", "calculation": "small strains in a hybrid", "notes": ["The DFT code strained the relaxed crystal in r²SCAN0. Its stresses are corrected for a coarse k-mesh by runs of r²SCAN."], "values": {"Debye temperature": 312}, "minus_measured": {"Debye temperature": 36}, "vCPU_hours": 2.4, "longest_run": "r²SCAN0 single point for the elastic constants (2 atoms, 11×11×11 k-mesh): 3.3 min on 16 vCPUs (AMD EPYC)", "notes_on_the_results": {"notes": ["With 1,331 k-points on the coarse mesh in place of 1,024, the bulk and shear moduli are 88.9 and 44.9 GPa, and single strains' stiffnesses move by up to 9%."]}}, {"method": "r²SCANh, from the polycrystal's moduli", "program": "dft", "structure_from": "r²SCANh", "calculation": "small strains in a hybrid", "notes": ["The DFT code strained the relaxed crystal in r²SCANh. Its stresses are corrected for a coarse k-mesh by runs of r²SCAN."], "values": {"Debye temperature": 309}, "minus_measured": {"Debye temperature": 33}, "vCPU_hours": 1.4, "longest_run": "r²SCANh single point for the elastic constants (2 atoms, 11×11×11 k-mesh): 79 s on 16 vCPUs (Intel Xeon)", "notes_on_the_results": {"notes": ["With 1,331 k-points on the coarse mesh in place of 1,024, the bulk and shear moduli are 86.7 and 42.4 GPa, and single strains' stiffnesses move by up to 3%."]}}]}, "notes_on_the_results": {"notes_on_several_methods": [{"methods": "all", "note": "r²SCAN has next to no gap there, so that correction is rough."}]}}